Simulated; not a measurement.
{"formula": "Rh2S3", "space_group": "Pbcn", "property": "cell", "units": {"volume": "Å³ per atom", "a": "Å", "b": "Å", "c": "Å"}, "notes": ["The measured volume is a single paper's, mostly at room temperature, and other papers' can differ from it by 1 or 2%.", "A calculated cell leaves out zero-point and thermal expansion, unless its method names them.", "The starting structure is a measured one from the Crystallography Open Database, with 20 atoms in the primitive cell.", "A method without structure_from relaxed the crystal itself. Its time sums all of its runs on this crystal, with any search of magnetic orders. A method with structure_from starts from that ground state, whose runs its time leaves out, and so does one with relaxed_again_from, which then relaxes the crystal by its own method. Runs on elements and free atoms, which many crystals share, are mostly left out too. Machines differ, so like runs' times can differ severalfold. K-points are counted before symmetry."], "measured": [{"quantity": "volume", "value": 15.54, "conditions": "at an unlisted temperature", "source": "Parthé et al., Acta Crystallographica, 1967; COD 9007492"}, {"quantity": "a", "value": 8.462, "conditions": "at an unlisted temperature", "source": "Parthé et al., Acta Crystallographica, 1967; COD 9007492"}, {"quantity": "b", "value": 5.985, "conditions": "at an unlisted temperature", "source": "Parthé et al., Acta Crystallographica, 1967; COD 9007492"}, {"quantity": "c", "value": 6.138, "conditions": "at an unlisted temperature", "source": "Parthé et al., Acta Crystallographica, 1967; COD 9007492"}], "calculated": {"learned potentials": [{"method": "MACE-MPA-0 (a learned potential that was trained on PBE), at its own relaxed structure and not DFT's", "program": "UPET 0.3.1; MACE 0.3.16; ASE 3.30", "calculation": "a look by learned potentials", "values": {"volume": 16.29}, "minus_measured": {"volume": 0.75}, "vCPU_hours": 0.38, "longest_run": "The learned potentials MACE-MPA-0, PET-MAD, PET-OMat and PET-OMATPES, relaxation in each (32 atoms): 1.9 min on 4 vCPUs (AMD EPYC)", "time_is_shared_with": ["PET-MAD", "PET-OMATPES", "PET-OMat"]}, {"method": "PET-MAD (a learned potential that was trained on r²SCAN), at its own relaxed structure and not DFT's", "program": "UPET 0.3.1; MACE 0.3.16; ASE 3.30", "calculation": "a look by learned potentials", "values": {"volume": 15.71}, "minus_measured": {"volume": 0.17}, "vCPU_hours": 0.38, "longest_run": "The learned potentials MACE-MPA-0, PET-MAD, PET-OMat and PET-OMATPES, relaxation in each (32 atoms): 1.9 min on 4 vCPUs (AMD EPYC)", "time_is_shared_with": ["PET-OMATPES", "PET-OMat", "MACE-MPA-0"]}, {"method": "PET-OMat (a learned potential that was trained on PBE), at its own relaxed structure and not DFT's", "program": "UPET 0.3.1; MACE 0.3.16; ASE 3.30", "calculation": "a look by learned potentials", "values": {"volume": 15.93}, "minus_measured": {"volume": 0.39}, "vCPU_hours": 0.38, "longest_run": "The learned potentials MACE-MPA-0, PET-MAD, PET-OMat and PET-OMATPES, relaxation in each (32 atoms): 1.9 min on 4 vCPUs (AMD EPYC)", "time_is_shared_with": ["PET-MAD", "PET-OMATPES", "MACE-MPA-0"]}, {"method": "PET-OMATPES (a learned potential that was trained on r²SCAN), at its own relaxed structure and not DFT's", "program": "UPET 0.3.1; MACE 0.3.16; ASE 3.30", "calculation": "a look by learned potentials", "values": {"volume": 15.74}, "minus_measured": {"volume": 0.2}, "vCPU_hours": 0.38, "longest_run": "The learned potentials MACE-MPA-0, PET-MAD, PET-OMat and PET-OMATPES, relaxation in each (32 atoms): 1.9 min on 4 vCPUs (AMD EPYC)", "time_is_shared_with": ["PET-MAD", "PET-OMat", "MACE-MPA-0"]}], "the local density approximation": [{"method": "LDA", "program": "our DFT code", "values": {"volume": 15.0, "a": 8.363, "b": 5.925, "c": 6.055}, "minus_measured": {"volume": -0.54, "a": -0.099, "b": -0.06, "c": -0.083}, "volume_above_measured_percent": -3.5, "vCPU_hours": 0.16, "longest_run": "Our DFT code, LDA relaxation (20 atoms, 72 k-points, 5 steps): 14 s on 16 vCPUs (AMD EPYC)"}], "GGAs": [{"method": "AM05", "program": "VASP 6.6.1", "values": {"volume": 15.25, "a": 8.408, "b": 5.955, "c": 6.09}, "minus_measured": {"volume": -0.29, "a": -0.054, "b": -0.03, "c": -0.048}, "volume_above_measured_percent": -1.9}, {"method": "BLYP", "program": "our DFT code", "values": {"volume": 16.99, "a": 8.736, "b": 6.158, "c": 6.318}, "minus_measured": {"volume": 1.45, "a": 0.274, "b": 0.173, "c": 0.18}, "volume_above_measured_percent": 9.3, "vCPU_hours": 0.26, "longest_run": "Our DFT code, BLYP relaxation (20 atoms, 72 k-points, 7 steps): 33 s on 16 vCPUs (Intel Xeon)"}, {"method": "PBE", "program": "VASP 6.6.1", "values": {"volume": 15.94, "a": 8.539, "b": 6.037, "c": 6.183}, "minus_measured": {"volume": 0.4, "a": 0.077, "b": 0.052, "c": 0.045}, "volume_above_measured_percent": 2.5}, {"method": "PBE", "program": "our DFT code", "values": {"volume": 15.92, "a": 8.537, "b": 6.036, "c": 6.181}, "minus_measured": {"volume": 0.38, "a": 0.075, "b": 0.051, "c": 0.043}, "volume_above_measured_percent": 2.4, "vCPU_hours": 0.22, "longest_run": "Our DFT code, PBE relaxation (20 atoms, 72 k-points, 6 steps): 22 s on 16 vCPUs (AMD EPYC)"}, {"method": "PBEsol", "program": "our DFT code", "values": {"volume": 15.29, "a": 8.416, "b": 5.961, "c": 6.096}, "minus_measured": {"volume": -0.25, "a": -0.046, "b": -0.024, "c": -0.042}, "volume_above_measured_percent": -1.6, "vCPU_hours": 0.18, "longest_run": "Our DFT code, PBEsol relaxation (20 atoms, 72 k-points, 5 steps): 19 s on 16 vCPUs (Intel Xeon)"}, {"method": "PBEsol", "program": "VASP 6.6.1", "values": {"volume": 15.31, "a": 8.418, "b": 5.963, "c": 6.099}, "minus_measured": {"volume": -0.23, "a": -0.044, "b": -0.022, "c": -0.039}, "volume_above_measured_percent": -1.5}, {"method": "revPBE", "program": "our DFT code", "values": {"volume": 16.17, "a": 8.583, "b": 6.064, "c": 6.213}, "minus_measured": {"volume": 0.63, "a": 0.121, "b": 0.079, "c": 0.075}, "volume_above_measured_percent": 4.0, "vCPU_hours": 0.24, "longest_run": "Our DFT code, revPBE relaxation (20 atoms, 72 k-points, 6 steps): 23 s on 16 vCPUs (Intel Xeon)"}, {"method": "RPBE", "program": "our DFT code", "values": {"volume": 16.27, "a": 8.602, "b": 6.075, "c": 6.226}, "minus_measured": {"volume": 0.73, "a": 0.14, "b": 0.09, "c": 0.088}, "volume_above_measured_percent": 4.7, "vCPU_hours": 0.17, "longest_run": "Our DFT code, RPBE relaxation (20 atoms, 72 k-points, 6 steps): 14 s on 16 vCPUs (AMD EPYC)"}], "GGAs with dispersion forces": [{"method": "BEEF-vdW", "program": "VASP 6.6.1", "values": {"volume": 16.24, "a": 8.601, "b": 6.072, "c": 6.221}, "minus_measured": {"volume": 0.7, "a": 0.139, "b": 0.087, "c": 0.083}, "volume_above_measured_percent": 4.5}, {"method": "optB86b-vdW", "program": "VASP 6.6.1", "values": {"volume": 15.72, "a": 8.499, "b": 6.011, "c": 6.156}, "minus_measured": {"volume": 0.18, "a": 0.037, "b": 0.026, "c": 0.018}, "volume_above_measured_percent": 1.2}, {"method": "optB88-vdW", "program": "VASP 6.6.1", "values": {"volume": 16.09, "a": 8.568, "b": 6.053, "c": 6.203}, "minus_measured": {"volume": 0.55, "a": 0.106, "b": 0.068, "c": 0.065}, "volume_above_measured_percent": 3.5}, {"method": "PBE+D3", "program": "our DFT code", "values": {"volume": 15.45, "a": 8.445, "b": 5.98, "c": 6.118}, "minus_measured": {"volume": -0.09, "a": -0.017, "b": -0.005, "c": -0.02}, "volume_above_measured_percent": -0.6, "vCPU_hours": 0.19, "longest_run": "Our DFT code, PBE+D3 relaxation (20 atoms, 72 k-points, 5 steps): 21 s on 16 vCPUs (Intel Xeon)"}, {"method": "rev-vdW-DF2", "program": "VASP 6.6.1", "values": {"volume": 15.75, "a": 8.504, "b": 6.015, "c": 6.159}, "minus_measured": {"volume": 0.21, "a": 0.042, "b": 0.03, "c": 0.021}, "volume_above_measured_percent": 1.3}, {"method": "revPBE+D3", "program": "our DFT code", "values": {"volume": 15.21, "a": 8.401, "b": 5.951, "c": 6.086}, "minus_measured": {"volume": -0.33, "a": -0.061, "b": -0.034, "c": -0.052}, "volume_above_measured_percent": -2.1, "vCPU_hours": 0.18, "longest_run": "Our DFT code, revPBE+D3 single point (20 atoms, 36 k-points, spin-polarised): 17 s on 4 vCPUs (AMD EPYC)"}, {"method": "rVV10", "program": "VASP 6.6.1", "values": {"volume": 16.47, "a": 8.638, "b": 6.101, "c": 6.252}, "minus_measured": {"volume": 0.93, "a": 0.176, "b": 0.116, "c": 0.114}, "volume_above_measured_percent": 6.0}, {"method": "vdW-DF-cx", "program": "VASP 6.6.1", "values": {"volume": 15.49, "a": 8.455, "b": 5.985, "c": 6.122}, "minus_measured": {"volume": -0.05, "a": -0.007, "b": 0.0, "c": -0.016}, "volume_above_measured_percent": -0.4}, {"method": "vdW-DF2", "program": "VASP 6.6.1", "values": {"volume": 17.64, "a": 8.849, "b": 6.229, "c": 6.402}, "minus_measured": {"volume": 2.1, "a": 0.387, "b": 0.244, "c": 0.264}, "volume_above_measured_percent": 13.5}, {"method": "vdW-DF3-opt2", "program": "VASP 6.6.1", "values": {"volume": 15.7, "a": 8.495, "b": 6.01, "c": 6.15}, "minus_measured": {"volume": 0.16, "a": 0.033, "b": 0.025, "c": 0.012}, "volume_above_measured_percent": 1.0}], "meta-GGAs": [{"method": "LAK", "program": "VASP 6.6.1", "values": {"volume": 16.64, "a": 8.678, "b": 6.103, "c": 6.282}, "minus_measured": {"volume": 1.1, "a": 0.216, "b": 0.118, "c": 0.144}, "volume_above_measured_percent": 7.0}, {"method": "MS2", "program": "VASP 6.6.1", "values": {"volume": 15.76, "a": 8.507, "b": 6.004, "c": 6.171}, "minus_measured": {"volume": 0.22, "a": 0.045, "b": 0.019, "c": 0.033}, "volume_above_measured_percent": 1.4}, {"method": "OFR2", "program": "VASP 6.6.1", "values": {"volume": 15.57, "a": 8.475, "b": 5.987, "c": 6.138}, "minus_measured": {"volume": 0.03, "a": 0.013, "b": 0.002, "c": 0.0}, "volume_above_measured_percent": 0.2}, {"method": "revTPSS", "program": "VASP 6.6.1", "values": {"volume": 15.63, "a": 8.486, "b": 5.995, "c": 6.144}, "minus_measured": {"volume": 0.09, "a": 0.024, "b": 0.01, "c": 0.006}, "volume_above_measured_percent": 0.6}, {"method": "r²SCAN", "program": "our DFT code", "values": {"volume": 15.75, "a": 8.513, "b": 6.005, "c": 6.163}, "minus_measured": {"volume": 0.21, "a": 0.051, "b": 0.02, "c": 0.025}, "volume_above_measured_percent": 1.4, "vCPU_hours": 0.4, "longest_run": "Our DFT code, r²SCAN single point (20 atoms, 36 k-points, spin-polarised): 43 s on 4 vCPUs (Intel Xeon)"}, {"method": "r²SCAN", "program": "VASP 6.6.1", "values": {"volume": 15.76, "a": 8.514, "b": 6.005, "c": 6.164}, "minus_measured": {"volume": 0.22, "a": 0.052, "b": 0.02, "c": 0.026}, "volume_above_measured_percent": 1.4}, {"method": "r²SCAN", "program": "ABINIT 10.8.3", "values": {"volume": 15.81, "a": 8.523, "b": 6.012, "c": 6.171}, "minus_measured": {"volume": 0.27, "a": 0.061, "b": 0.027, "c": 0.033}, "volume_above_measured_percent": 1.7}, {"method": "r²SCAN+D3", "program": "our DFT code", "values": {"volume": 15.54, "a": 8.471, "b": 5.98, "c": 6.135}, "minus_measured": {"volume": 0.0, "a": 0.009, "b": -0.005, "c": -0.003}, "volume_above_measured_percent": 0.0, "vCPU_hours": 0.33, "longest_run": "Our DFT code, r²SCAN+D3 relaxation (20 atoms, 72 k-points, 6 steps): 31 s on 16 vCPUs (Intel Xeon)"}, {"method": "r²SCAN+D4", "program": "our DFT code", "values": {"volume": 15.58, "a": 8.48, "b": 5.985, "c": 6.141}, "minus_measured": {"volume": 0.04, "a": 0.018, "b": 0.0, "c": 0.003}, "volume_above_measured_percent": 0.3, "vCPU_hours": 0.28, "longest_run": "Our DFT code, r²SCAN+D4 single point (20 atoms, 36 k-points, spin-polarised): 28 s on 4 vCPUs (AMD EPYC)"}, {"method": "r²SCAN+rVV10", "program": "our DFT code", "values": {"volume": 15.61, "a": 8.485, "b": 5.988, "c": 6.143}, "minus_measured": {"volume": 0.07, "a": 0.023, "b": 0.003, "c": 0.005}, "volume_above_measured_percent": 0.4, "vCPU_hours": 0.42, "longest_run": "Our DFT code, r²SCAN+rVV10 single point (20 atoms, 36 k-points, spin-polarised): 38 s on 4 vCPUs (AMD EPYC)"}, {"method": "r²SCAN-L", "program": "VASP 6.6.1", "values": {"volume": 16.01, "a": 8.559, "b": 6.039, "c": 6.194}, "minus_measured": {"volume": 0.47, "a": 0.097, "b": 0.054, "c": 0.056}, "volume_above_measured_percent": 3.0}, {"method": "SCAN", "program": "VASP 6.6.1", "values": {"volume": 15.67, "a": 8.499, "b": 5.995, "c": 6.151}, "minus_measured": {"volume": 0.13, "a": 0.037, "b": 0.01, "c": 0.013}, "volume_above_measured_percent": 0.8}], "hybrid functionals": [{"method": "B3LYP", "program": "our DFT code", "values": {"volume": 16.39, "a": 8.626, "b": 6.079, "c": 6.253}, "minus_measured": {"volume": 0.85, "a": 0.164, "b": 0.094, "c": 0.115}, "volume_above_measured_percent": 5.5, "vCPU_hours": 7.5, "longest_run": "Our DFT code, B3LYP relaxation (20 atoms, 36 k-points, 6 steps): 11 min on 16 vCPUs (AMD EPYC)"}, {"method": "HSE06", "program": "our DFT code", "values": {"volume": 15.47, "a": 8.448, "b": 5.97, "c": 6.134}, "minus_measured": {"volume": -0.07, "a": -0.014, "b": -0.015, "c": -0.004}, "volume_above_measured_percent": -0.5, "vCPU_hours": 5.9, "longest_run": "Our DFT code, HSE06 single point (20 atoms, 36 k-points, spin-polarised): 5.2 min on 16 vCPUs (Intel Xeon)"}, {"method": "HSE06", "program": "VASP 6.6.1", "values": {"volume": 15.45, "a": 8.441, "b": 5.969, "c": 6.132}, "minus_measured": {"volume": -0.09, "a": -0.021, "b": -0.016, "c": -0.006}, "volume_above_measured_percent": -0.6}, {"method": "HSE06+D3", "program": "our DFT code", "values": {"volume": 14.97, "a": 8.347, "b": 5.91, "c": 6.07}, "minus_measured": {"volume": -0.57, "a": -0.115, "b": -0.075, "c": -0.068}, "volume_above_measured_percent": -3.7, "vCPU_hours": 5.7, "longest_run": "Our DFT code, HSE06+D3 single point (20 atoms, 36 k-points, spin-polarised): 5.5 min on 16 vCPUs (Intel Xeon)"}, {"method": "HSEsol", "program": "our DFT code", "values": {"volume": 15.1, "a": 8.376, "b": 5.925, "c": 6.084}, "minus_measured": {"volume": -0.44, "a": -0.086, "b": -0.06, "c": -0.054}, "volume_above_measured_percent": -2.9, "vCPU_hours": 6.2, "longest_run": "Our DFT code, HSEsol relaxation (20 atoms, 36 k-points, 5 steps): 6.7 min on 16 vCPUs (Intel Xeon)"}, {"method": "PBE0", "program": "our DFT code", "values": {"volume": 15.47, "a": 8.45, "b": 5.971, "c": 6.134}, "minus_measured": {"volume": -0.07, "a": -0.012, "b": -0.014, "c": -0.004}, "volume_above_measured_percent": -0.4, "vCPU_hours": 7.2, "longest_run": "Our DFT code, PBE0 relaxation (20 atoms, 36 k-points, 5 steps): 6.2 min on 16 vCPUs (Intel Xeon)"}, {"method": "r²SCAN0", "program": "our DFT code", "values": {"volume": 15.44, "a": 8.448, "b": 5.959, "c": 6.131}, "minus_measured": {"volume": -0.1, "a": -0.014, "b": -0.026, "c": -0.007}, "volume_above_measured_percent": -0.7, "vCPU_hours": 6.1, "longest_run": "Our DFT code, r²SCAN0 relaxation (20 atoms, 36 k-points, 5 steps): 5.3 min on 16 vCPUs (AMD EPYC)"}, {"method": "r²SCANh", "program": "our DFT code", "values": {"volume": 15.61, "a": 8.483, "b": 5.984, "c": 6.149}, "minus_measured": {"volume": 0.07, "a": 0.021, "b": -0.001, "c": 0.011}, "volume_above_measured_percent": 0.4, "vCPU_hours": 5.1, "longest_run": "Our DFT code, r²SCANh relaxation (20 atoms, 36 k-points, 5 steps): 4.3 min on 16 vCPUs (AMD EPYC)"}]}}